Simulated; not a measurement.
{"formula": "Ba2HgS5", "space_group": "Pnma", "property": "cell", "units": {"volume": "Å³ per atom", "a": "Å", "b": "Å", "c": "Å"}, "notes": ["The measured volume is a single paper's, mostly at room temperature, and other papers' can differ from it by 1 or 2%.", "A calculated cell leaves out zero-point and thermal expansion, unless its method names them.", "The starting structure is a measured one from the Crystallography Open Database, with 32 atoms in the primitive cell.", "A method without structure_from relaxed the crystal itself. Its time sums all of its runs on this crystal, with any search of magnetic orders. A method with structure_from starts from that ground state, whose runs its time leaves out, and so does one with relaxed_again_from, which then relaxes the crystal by its own method. Runs on elements and free atoms, which many crystals share, are mostly left out too. Machines differ, so like runs' times can differ severalfold. K-points are counted before symmetry."], "measured": [{"quantity": "volume", "value": 27.67, "conditions": "at an unlisted temperature", "source": "Islam et al., Inorganic Chemistry, 2014; COD 4338118"}, {"quantity": "a", "value": 12.19, "conditions": "at an unlisted temperature", "source": "Islam et al., Inorganic Chemistry, 2014; COD 4338118"}, {"quantity": "b", "value": 8.677, "conditions": "at an unlisted temperature", "source": "Islam et al., Inorganic Chemistry, 2014; COD 4338118"}, {"quantity": "c", "value": 8.371, "conditions": "at an unlisted temperature", "source": "Islam et al., Inorganic Chemistry, 2014; COD 4338118"}], "calculated": {"the local density approximation": [{"method": "LDA", "program": "our DFT code", "values": {"volume": 25.62, "a": 11.964, "b": 8.407, "c": 8.15}, "minus_measured": {"volume": -2.05, "a": -0.226, "b": -0.27, "c": -0.221}, "volume_above_measured_percent": -7.4, "vCPU_hours": 0.44, "longest_run": "Our DFT code, LDA single point (32 atoms, 18 k-points, spin-polarised): 87 s on 4 vCPUs (Intel Xeon)"}], "GGAs": [{"method": "AM05", "program": "VASP 6.6.1", "values": {"volume": 27.43, "a": 12.093, "b": 8.66, "c": 8.382}, "minus_measured": {"volume": -0.24, "a": -0.097, "b": -0.017, "c": 0.011}, "volume_above_measured_percent": -0.9}, {"method": "BLYP", "program": "our DFT code", "values": {"volume": 30.81, "a": 12.468, "b": 9.074, "c": 8.714}, "minus_measured": {"volume": 3.14, "a": 0.278, "b": 0.397, "c": 0.343}, "volume_above_measured_percent": 11.3, "vCPU_hours": 0.43, "longest_run": "Our DFT code, BLYP single point (32 atoms, 18 k-points, spin-polarised): 93 s on 4 vCPUs (Intel Xeon)"}, {"method": "PBE", "program": "VASP 6.6.1", "values": {"volume": 28.63, "a": 12.242, "b": 8.802, "c": 8.502}, "minus_measured": {"volume": 0.96, "a": 0.052, "b": 0.125, "c": 0.131}, "volume_above_measured_percent": 3.5}, {"method": "PBE", "program": "our DFT code", "values": {"volume": 28.63, "a": 12.246, "b": 8.803, "c": 8.497}, "minus_measured": {"volume": 0.96, "a": 0.056, "b": 0.126, "c": 0.126}, "volume_above_measured_percent": 3.5, "vCPU_hours": 0.43, "longest_run": "Our DFT code, PBE single point (32 atoms, 18 k-points, spin-polarised): 91 s on 4 vCPUs (Intel Xeon)"}, {"method": "PBEsol", "program": "our DFT code", "values": {"volume": 26.7, "a": 12.059, "b": 8.551, "c": 8.285}, "minus_measured": {"volume": -0.97, "a": -0.131, "b": -0.126, "c": -0.086}, "volume_above_measured_percent": -3.5, "vCPU_hours": 0.43, "longest_run": "Our DFT code, PBEsol single point (32 atoms, 18 k-points, spin-polarised): 90 s on 4 vCPUs (Intel Xeon)"}, {"method": "PBEsol", "program": "VASP 6.6.1", "values": {"volume": 26.73, "a": 12.062, "b": 8.554, "c": 8.289}, "minus_measured": {"volume": -0.94, "a": -0.128, "b": -0.123, "c": -0.082}, "volume_above_measured_percent": -3.4}, {"method": "revPBE", "program": "our DFT code", "values": {"volume": 29.98, "a": 12.357, "b": 8.979, "c": 8.645}, "minus_measured": {"volume": 2.31, "a": 0.167, "b": 0.302, "c": 0.274}, "volume_above_measured_percent": 8.3, "vCPU_hours": 0.58, "longest_run": "Our DFT code, revPBE single point (32 atoms, 18 k-points, spin-polarised): 91 s on 4 vCPUs (Intel Xeon)"}, {"method": "RPBE", "program": "our DFT code", "values": {"volume": 30.47, "a": 12.4, "b": 9.042, "c": 8.697}, "minus_measured": {"volume": 2.8, "a": 0.21, "b": 0.365, "c": 0.326}, "volume_above_measured_percent": 10.1, "vCPU_hours": 0.5, "longest_run": "Our DFT code, RPBE single point (32 atoms, 18 k-points, spin-polarised): 91 s on 4 vCPUs (Intel Xeon)"}], "GGAs with dispersion forces": [{"method": "BEEF-vdW", "program": "VASP 6.6.1", "values": {"volume": 29.16, "a": 12.328, "b": 8.857, "c": 8.547}, "minus_measured": {"volume": 1.49, "a": 0.138, "b": 0.18, "c": 0.176}, "volume_above_measured_percent": 5.4}, {"method": "optB86b-vdW", "program": "VASP 6.6.1", "values": {"volume": 27.2, "a": 12.173, "b": 8.591, "c": 8.324}, "minus_measured": {"volume": -0.47, "a": -0.017, "b": -0.086, "c": -0.047}, "volume_above_measured_percent": -1.7}, {"method": "optB88-vdW", "program": "VASP 6.6.1", "values": {"volume": 27.71, "a": 12.239, "b": 8.653, "c": 8.372}, "minus_measured": {"volume": 0.04, "a": 0.049, "b": -0.024, "c": 0.001}, "volume_above_measured_percent": 0.1}, {"method": "PBE+D3", "program": "our DFT code", "values": {"volume": 27.05, "a": 12.15, "b": 8.573, "c": 8.311}, "minus_measured": {"volume": -0.62, "a": -0.04, "b": -0.104, "c": -0.06}, "volume_above_measured_percent": -2.2, "vCPU_hours": 0.45, "longest_run": "Our DFT code, PBE+D3 single point (32 atoms, 18 k-points, spin-polarised): 90 s on 4 vCPUs (Intel Xeon)"}, {"method": "rev-vdW-DF2", "program": "VASP 6.6.1", "values": {"volume": 27.33, "a": 12.183, "b": 8.609, "c": 8.339}, "minus_measured": {"volume": -0.34, "a": -0.007, "b": -0.068, "c": -0.032}, "volume_above_measured_percent": -1.2}, {"method": "revPBE+D3", "program": "our DFT code", "values": {"volume": 26.79, "a": 12.163, "b": 8.521, "c": 8.274}, "minus_measured": {"volume": -0.88, "a": -0.027, "b": -0.156, "c": -0.097}, "volume_above_measured_percent": -3.2, "vCPU_hours": 0.45, "longest_run": "Our DFT code, revPBE+D3 single point (32 atoms, 18 k-points, spin-polarised): 90 s on 4 vCPUs (Intel Xeon)"}, {"method": "rVV10", "program": "VASP 6.6.1", "values": {"volume": 28.01, "a": 12.3, "b": 8.676, "c": 8.4}, "minus_measured": {"volume": 0.34, "a": 0.11, "b": -0.001, "c": 0.029}, "volume_above_measured_percent": 1.2}, {"method": "vdW-DF-cx", "program": "VASP 6.6.1", "values": {"volume": 26.74, "a": 12.118, "b": 8.534, "c": 8.274}, "minus_measured": {"volume": -0.93, "a": -0.072, "b": -0.143, "c": -0.097}, "volume_above_measured_percent": -3.4}, {"method": "vdW-DF2", "program": "VASP 6.6.1", "values": {"volume": 30.27, "a": 12.531, "b": 8.951, "c": 8.635}, "minus_measured": {"volume": 2.6, "a": 0.341, "b": 0.274, "c": 0.264}, "volume_above_measured_percent": 9.4}, {"method": "vdW-DF3-opt2", "program": "VASP 6.6.1", "values": {"volume": 27.08, "a": 12.161, "b": 8.575, "c": 8.309}, "minus_measured": {"volume": -0.59, "a": -0.029, "b": -0.102, "c": -0.062}, "volume_above_measured_percent": -2.1}], "meta-GGAs": [{"method": "LAK", "program": "VASP 6.6.1", "values": {"volume": 29.1, "a": 12.359, "b": 8.826, "c": 8.538}, "minus_measured": {"volume": 1.43, "a": 0.169, "b": 0.149, "c": 0.167}, "volume_above_measured_percent": 5.2}, {"method": "MS2", "program": "VASP 6.6.1", "values": {"volume": 27.94, "a": 12.201, "b": 8.72, "c": 8.402}, "minus_measured": {"volume": 0.27, "a": 0.011, "b": 0.043, "c": 0.031}, "volume_above_measured_percent": 1.0}, {"method": "revTPSS", "program": "VASP 6.6.1", "values": {"volume": 27.85, "a": 12.189, "b": 8.688, "c": 8.417}, "minus_measured": {"volume": 0.18, "a": -0.001, "b": 0.011, "c": 0.046}, "volume_above_measured_percent": 0.7}, {"method": "r²SCAN", "program": "our DFT code", "values": {"volume": 28.1, "a": 12.243, "b": 8.72, "c": 8.424}, "minus_measured": {"volume": 0.43, "a": 0.053, "b": 0.043, "c": 0.053}, "volume_above_measured_percent": 1.6, "vCPU_hours": 0.53, "longest_run": "Our DFT code, r²SCAN relaxation (32 atoms, 18 k-points, 6 steps): 34 s on 16 vCPUs (Intel Xeon)"}, {"method": "r²SCAN", "program": "VASP 6.6.1", "values": {"volume": 28.11, "a": 12.241, "b": 8.725, "c": 8.423}, "minus_measured": {"volume": 0.44, "a": 0.051, "b": 0.048, "c": 0.052}, "volume_above_measured_percent": 1.6}, {"method": "r²SCAN", "program": "ABINIT 10.8.3", "values": {"volume": 28.41, "a": 12.289, "b": 8.761, "c": 8.443}, "minus_measured": {"volume": 0.74, "a": 0.099, "b": 0.084, "c": 0.072}, "volume_above_measured_percent": 2.7}, {"method": "r²SCAN+D3", "program": "our DFT code", "values": {"volume": 27.43, "a": 12.2, "b": 8.624, "c": 8.343}, "minus_measured": {"volume": -0.24, "a": 0.01, "b": -0.053, "c": -0.028}, "volume_above_measured_percent": -0.9, "vCPU_hours": 0.52, "longest_run": "Our DFT code, r²SCAN+D3 single point (32 atoms, 18 k-points, spin-polarised): 27 s on 16 vCPUs (Intel Xeon)"}, {"method": "r²SCAN+D4", "program": "our DFT code", "values": {"volume": 27.64, "a": 12.212, "b": 8.655, "c": 8.37}, "minus_measured": {"volume": -0.03, "a": 0.022, "b": -0.022, "c": -0.001}, "volume_above_measured_percent": -0.1, "vCPU_hours": 0.56, "longest_run": "Our DFT code, r²SCAN+D4 relaxation (32 atoms, 18 k-points, 7 steps): 40 s on 16 vCPUs (Intel Xeon)"}, {"method": "r²SCAN+rVV10", "program": "our DFT code", "values": {"volume": 27.36, "a": 12.203, "b": 8.611, "c": 8.334}, "minus_measured": {"volume": -0.31, "a": 0.013, "b": -0.066, "c": -0.037}, "volume_above_measured_percent": -1.1, "vCPU_hours": 0.58, "longest_run": "Our DFT code, r²SCAN+rVV10 single point (32 atoms, 18 k-points, spin-polarised): 34 s on 16 vCPUs (Intel Xeon)"}, {"method": "r²SCAN-L", "program": "VASP 6.6.1", "values": {"volume": 27.93, "a": 12.227, "b": 8.708, "c": 8.396}, "minus_measured": {"volume": 0.26, "a": 0.037, "b": 0.031, "c": 0.025}, "volume_above_measured_percent": 1.0}, {"method": "SCAN", "program": "VASP 6.6.1", "values": {"volume": 27.95, "a": 12.181, "b": 8.709, "c": 8.431}, "minus_measured": {"volume": 0.28, "a": -0.009, "b": 0.032, "c": 0.06}, "volume_above_measured_percent": 1.0}], "hybrid functionals": [{"method": "B3LYP", "program": "our DFT code", "values": {"volume": 30.0, "a": 12.382, "b": 8.982, "c": 8.631}, "minus_measured": {"volume": 2.33, "a": 0.192, "b": 0.305, "c": 0.26}, "volume_above_measured_percent": 8.4, "vCPU_hours": 2.0, "longest_run": "Our DFT code, B3LYP single point with band energies (32 atoms, 8 k-points, bands at 1 k-point): 80 s on 32 vCPUs (AMD EPYC)"}, {"method": "HSE06", "program": "our DFT code", "values": {"volume": 28.24, "a": 12.199, "b": 8.762, "c": 8.455}, "minus_measured": {"volume": 0.57, "a": 0.009, "b": 0.085, "c": 0.084}, "volume_above_measured_percent": 2.1, "vCPU_hours": 2.1, "longest_run": "Our DFT code, HSE06 relaxation (32 atoms, 8 k-points, 6 steps): 1.7 min on 32 vCPUs (AMD EPYC)"}, {"method": "HSE06", "program": "VASP 6.6.1", "values": {"volume": 28.21, "a": 12.187, "b": 8.759, "c": 8.458}, "minus_measured": {"volume": 0.54, "a": -0.003, "b": 0.082, "c": 0.087}, "volume_above_measured_percent": 2.0}, {"method": "HSE06+D3", "program": "our DFT code", "values": {"volume": 26.35, "a": 12.071, "b": 8.488, "c": 8.229}, "minus_measured": {"volume": -1.32, "a": -0.119, "b": -0.189, "c": -0.142}, "volume_above_measured_percent": -4.8, "vCPU_hours": 2.0, "longest_run": "Our DFT code, HSE06+D3 relaxation (32 atoms, 8 k-points, 7 steps): 1.9 min on 32 vCPUs (AMD EPYC)"}, {"method": "HSEsol", "program": "our DFT code", "values": {"volume": 26.95, "a": 12.071, "b": 8.597, "c": 8.311}, "minus_measured": {"volume": -0.72, "a": -0.119, "b": -0.08, "c": -0.06}, "volume_above_measured_percent": -2.6, "vCPU_hours": 7.1, "longest_run": "Our DFT code, HSEsol relaxation (32 atoms, 8 k-points, 5 steps): 8.7 min on 32 vCPUs (Intel Xeon)"}, {"method": "PBE0", "program": "our DFT code", "values": {"volume": 28.2, "a": 12.196, "b": 8.755, "c": 8.451}, "minus_measured": {"volume": 0.53, "a": 0.006, "b": 0.078, "c": 0.08}, "volume_above_measured_percent": 1.9, "vCPU_hours": 1.4, "longest_run": "Our DFT code, PBE0 relaxation (32 atoms, 8 k-points, 6 steps): 63 s on 32 vCPUs (AMD EPYC)"}, {"method": "r²SCAN0", "program": "our DFT code", "values": {"volume": 27.98, "a": 12.206, "b": 8.712, "c": 8.42}, "minus_measured": {"volume": 0.31, "a": 0.016, "b": 0.035, "c": 0.049}, "volume_above_measured_percent": 1.1, "vCPU_hours": 2.0, "longest_run": "Our DFT code, r²SCAN0 relaxation (32 atoms, 8 k-points, 6 steps): 1.9 min on 32 vCPUs (Intel Xeon)"}, {"method": "r²SCANh", "program": "our DFT code", "values": {"volume": 28.06, "a": 12.228, "b": 8.718, "c": 8.423}, "minus_measured": {"volume": 0.39, "a": 0.038, "b": 0.041, "c": 0.052}, "volume_above_measured_percent": 1.4, "vCPU_hours": 1.8, "longest_run": "Our DFT code, r²SCANh relaxation (32 atoms, 8 k-points, 5 steps): 74 s on 32 vCPUs (Intel Xeon)"}]}, "without_a_value": [{"methods": ["OFR2 in VASP"], "why": "Our set-up doesn't run it."}]}